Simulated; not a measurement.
{"formula": "Cs2AgF4", "space_group": "Cmce", "property": "magnetic order and moments", "units": {}, "notes": ["A real order can be non-collinear, or repeat over a longer distance than any of the few arrangements that are calculated.", "The starting structure is a calculated one from the Materials Project, with 14 atoms in the primitive cell.", "An early structure has it in I4/mmm. This is the accepted orthorhombic one, with long and short Ag–F bonds in each layer.", "Each ground state has the lowest of a few collinear magnetic orders, which needn't be the real crystal's.", "A method without structure_from relaxed the crystal itself. Its time sums all of its runs on this crystal, with any search of magnetic orders. A method with structure_from starts from that ground state, whose runs its time leaves out, and so does one with relaxed_again_from, which then relaxes the crystal by its own method. Runs on elements and free atoms, which many crystals share, are mostly left out too. Machines differ, so like runs' times can differ severalfold. K-points are counted before symmetry."], "measured": [{"quantity": "magnetic order", "value": "ferromagnetic", "conditions": "at 5 K, by SQUID magnetometry, on a powder", "source": "McLain et al., arXiv:cond-mat/0509194, 2005"}], "calculated": {"the local density approximation": [{"method": "LDA, among collinear orders", "program": "our DFT code", "values": {"magnetic order": "none"}, "vCPU_hours": 26, "longest_run": "Our DFT code, LDA relaxation (28 atoms, 72 k-points, spin-polarised, 10 steps): 28 min on 16 vCPUs (Intel Xeon)", "notes_on_the_results": {"notes": ["Its relaxed structure has space group I4/mmm."]}}], "GGAs": [{"method": "AM05, among collinear orders", "program": "VASP 6.6.1", "qualified_as": {"magnetic order": "undecided"}, "values": {"magnetic order": "ferromagnetic"}}, {"method": "BLYP, among collinear orders", "program": "our DFT code", "qualified_as": {"magnetic order": "undecided"}, "values": {"magnetic order": "ferromagnetic"}, "vCPU_hours": 1.1, "longest_run": "Our DFT code, BLYP single point (28 atoms, 80 k-points, spin-polarised): 69 s on 16 vCPUs (AMD EPYC)"}, {"method": "PBE, among collinear orders", "program": "VASP 6.6.1", "qualified_as": {"magnetic order": "undecided"}, "values": {"magnetic order": "ferromagnetic"}}, {"method": "PBE, among collinear orders", "program": "our DFT code", "qualified_as": {"magnetic order": "undecided"}, "values": {"magnetic order": "ferromagnetic"}, "vCPU_hours": 1.5, "longest_run": "Our DFT code, PBE single point (28 atoms, 96 k-points, spin-polarised): 92 s on 16 vCPUs (AMD EPYC)"}, {"method": "PBEsol, among collinear orders", "program": "our DFT code", "values": {"magnetic order": "antiferromagnetic"}, "vCPU_hours": 1.3, "longest_run": "Our DFT code, PBEsol single point with band energies (28 atoms, 80 k-points, bands at 62 k-points, spin-polarised): 59 s on 16 vCPUs (AMD EPYC)"}, {"method": "PBEsol, among collinear orders", "program": "VASP 6.6.1", "values": {"magnetic order": "antiferromagnetic"}}, {"method": "revPBE, among collinear orders", "program": "our DFT code", "qualified_as": {"magnetic order": "undecided"}, "values": {"magnetic order": "ferromagnetic"}, "vCPU_hours": 1.2, "longest_run": "Our DFT code, revPBE single point (28 atoms, 80 k-points, spin-polarised): 44 s on 16 vCPUs (Intel Xeon)"}, {"method": "RPBE, among collinear orders", "program": "our DFT code", "qualified_as": {"magnetic order": "undecided"}, "values": {"magnetic order": "ferromagnetic"}, "vCPU_hours": 1.7, "longest_run": "Our DFT code, RPBE single point (28 atoms, 72 k-points, spin-polarised): 52 s on 16 vCPUs (Intel Xeon)"}], "GGAs with dispersion forces": [{"method": "BEEF-vdW, among collinear orders", "program": "VASP 6.6.1", "qualified_as": {"magnetic order": "undecided"}, "values": {"magnetic order": "ferromagnetic"}}, {"method": "optB86b-vdW, among collinear orders", "program": "VASP 6.6.1", "values": {"magnetic order": "antiferromagnetic"}}, {"method": "optB88-vdW, among collinear orders", "program": "VASP 6.6.1", "values": {"magnetic order": "antiferromagnetic"}}, {"method": "PBE+D3, among collinear orders", "program": "our DFT code", "qualified_as": {"magnetic order": "undecided"}, "values": {"magnetic order": "antiferromagnetic"}, "vCPU_hours": 2.4, "longest_run": "Our DFT code, PBE+D3 single point with band energies (28 atoms, 96 k-points, bands at 95 k-points, spin-polarised): 2.4 min on 16 vCPUs (Intel Xeon)"}, {"method": "rev-vdW-DF2, among collinear orders", "program": "VASP 6.6.1", "values": {"magnetic order": "antiferromagnetic"}}, {"method": "revPBE+D3, among collinear orders", "program": "our DFT code", "qualified_as": {"magnetic order": "undecided"}, "values": {"magnetic order": "ferromagnetic"}, "vCPU_hours": 1.5, "longest_run": "Our DFT code, revPBE+D3 relaxation (14 atoms, 144 k-points, spin-polarised, 8 steps): 76 s on 16 vCPUs (Intel Xeon)"}, {"method": "rVV10, among collinear orders", "program": "VASP 6.6.1", "values": {"magnetic order": "antiferromagnetic"}}, {"method": "vdW-DF-cx, among collinear orders", "program": "VASP 6.6.1", "values": {"magnetic order": "antiferromagnetic"}}, {"method": "vdW-DF2, among collinear orders", "program": "VASP 6.6.1", "qualified_as": {"magnetic order": "undecided"}, "values": {"magnetic order": "ferromagnetic"}}, {"method": "vdW-DF3-opt2, among collinear orders", "program": "VASP 6.6.1", "values": {"magnetic order": "antiferromagnetic"}}], "meta-GGAs": [{"method": "LAK, among collinear orders", "program": "VASP 6.6.1", "qualified_as": {"magnetic order": "undecided"}, "values": {"magnetic order": "ferromagnetic"}}, {"method": "MS2, among collinear orders", "program": "VASP 6.6.1", "qualified_as": {"magnetic order": "undecided"}, "values": {"magnetic order": "ferromagnetic"}}, {"method": "revTPSS, among collinear orders", "program": "VASP 6.6.1", "qualified_as": {"magnetic order": "undecided"}, "values": {"magnetic order": "ferromagnetic"}}, {"method": "r²SCAN+D3, among collinear orders", "program": "our DFT code", "qualified_as": {"magnetic order": "undecided"}, "values": {"magnetic order": "ferromagnetic"}, "vCPU_hours": 1.5, "longest_run": "Our DFT code, r²SCAN+D3 single point with band energies (14 atoms, 128 k-points, bands at 45 k-points, spin-polarised): 45 s on 16 vCPUs (AMD EPYC)"}, {"method": "r²SCAN+D4, among collinear orders", "program": "our DFT code", "qualified_as": {"magnetic order": "undecided"}, "values": {"magnetic order": "ferromagnetic"}, "vCPU_hours": 1.2, "longest_run": "Our DFT code, r²SCAN+D4 single point with band energies (14 atoms, 128 k-points, bands at 97 k-points, spin-polarised): 61 s on 16 vCPUs (Intel Xeon)"}, {"method": "r²SCAN+rVV10, among collinear orders", "program": "our DFT code", "qualified_as": {"magnetic order": "undecided"}, "values": {"magnetic order": "ferromagnetic"}, "vCPU_hours": 1.4, "longest_run": "Our DFT code, r²SCAN+rVV10 single point (28 atoms, 24 k-points, spin-polarised, light settings): 41 s on 16 vCPUs (Intel Xeon)"}, {"method": "r²SCAN, among collinear orders", "program": "our DFT code", "qualified_as": {"magnetic order": "undecided"}, "values": {"magnetic order": "ferromagnetic"}, "vCPU_hours": 1.0, "longest_run": "Our DFT code, r²SCAN single point (28 atoms, 18 k-points, spin-polarised, light settings): 30 s on 4 vCPUs (Intel Xeon)"}, {"method": "r²SCAN, among collinear orders", "program": "VASP 6.6.1", "values": {"magnetic order": "ferromagnetic"}}, {"method": "r²SCAN, among collinear orders", "program": "ABINIT 10.8.3", "qualified_as": {"magnetic order": "undecided"}, "values": {"magnetic order": "ferromagnetic"}}, {"method": "r²SCAN-L, among collinear orders", "program": "VASP 6.6.1", "qualified_as": {"magnetic order": "undecided"}, "caution": "Some of these results are doubtful; see the notes after them.", "values": {"magnetic order": "ferromagnetic"}, "notes_on_the_results": {"notes": ["The rougher runs and the final ones disagree by far more than their k-points explain, so they probably reached different fillings of the orbitals. So the differences from parallel spins in the list aren't couplings of the spins and aren't counted as such, and the order is in doubt."]}}, {"method": "SCAN, among collinear orders", "program": "VASP 6.6.1", "qualified_as": {"magnetic order": "undecided"}, "values": {"magnetic order": "ferromagnetic"}}], "hybrid functionals": [{"method": "B3LYP, among a few collinear orders from r²SCAN's search", "program": "our DFT code", "qualified_as": {"magnetic order": "undecided"}, "values": {"magnetic order": "ferromagnetic"}, "vCPU_hours": 7.2, "longest_run": "Our DFT code, B3LYP single point (28 atoms, 18 k-points, spin-polarised): 4.9 min on 32 vCPUs (AMD EPYC)"}, {"method": "HSE06+D3, among a few collinear orders from r²SCAN's search", "program": "our DFT code", "qualified_as": {"magnetic order": "undecided"}, "values": {"magnetic order": "ferromagnetic"}, "vCPU_hours": 7.6, "longest_run": "Our DFT code, HSE06+D3 single point (28 atoms, 18 k-points, spin-polarised): 4.3 min on 32 vCPUs (Intel Xeon)"}, {"method": "HSE06, among a few collinear orders from r²SCAN's search", "program": "our DFT code", "qualified_as": {"magnetic order": "undecided"}, "values": {"magnetic order": "ferromagnetic"}, "vCPU_hours": 6.5, "longest_run": "Our DFT code, HSE06 single point (28 atoms, 18 k-points, spin-polarised): 3.8 min on 32 vCPUs (Intel Xeon)"}, {"method": "HSE06, among a few collinear orders from r²SCAN's search", "program": "VASP 6.6.1", "qualified_as": {"magnetic order": "undecided"}, "values": {"magnetic order": "ferromagnetic"}}, {"method": "HSEsol, among a few collinear orders from r²SCAN's search", "program": "our DFT code", "qualified_as": {"magnetic order": "undecided"}, "values": {"magnetic order": "ferromagnetic"}, "vCPU_hours": 23, "longest_run": "Our DFT code, HSEsol relaxation (28 atoms, 18 k-points, spin-polarised, 5 steps): 17 min on 32 vCPUs (Intel Xeon)"}, {"method": "PBE0, among a few collinear orders from r²SCAN's search", "program": "our DFT code", "qualified_as": {"magnetic order": "undecided"}, "values": {"magnetic order": "ferromagnetic"}, "vCPU_hours": 9.7, "longest_run": "Our DFT code, PBE0 relaxation (14 atoms, 36 k-points, spin-polarised, 6 steps): 7.7 min on 16 vCPUs (Intel Xeon)"}, {"method": "r²SCAN0, among a few collinear orders from r²SCAN's search", "program": "our DFT code", "qualified_as": {"magnetic order": "undecided"}, "values": {"magnetic order": "ferromagnetic"}, "vCPU_hours": 7.2, "longest_run": "Our DFT code, r²SCAN0 single point (28 atoms, 18 k-points, spin-polarised): 4.8 min on 32 vCPUs (Intel Xeon)"}, {"method": "r²SCANh, among a few collinear orders from r²SCAN's search", "program": "our DFT code", "qualified_as": {"magnetic order": "undecided"}, "values": {"magnetic order": "ferromagnetic"}, "vCPU_hours": 9.8, "longest_run": "Our DFT code, r²SCANh single point (28 atoms, 18 k-points, spin-polarised): 9.7 min on 32 vCPUs (Intel Xeon)"}]}, "without_a_value": [{"methods": ["OFR2 in VASP"], "why": "Our set-up doesn't run it."}]}